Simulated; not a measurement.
{"formula": "Cs", "space_group": "Im-3m", "property": "formation and cohesive energy", "units": {"cohesive energy": "eV per atom"}, "notes": ["A measured cohesive energy includes spin–orbit coupling, which usually lowers it, and which matters only with heavier elements. Zero-point motion, which a calculated one leaves out, lowers it too, unless that has been taken out.", "The measured volume is a single paper's, mostly at room temperature, and other papers' can differ from it by 1 or 2%.", "The starting structure is a measured one from the Crystallography Open Database, with 1 atom in the primitive cell.", "A method without structure_from relaxed the crystal itself. Its time sums all of its runs on this crystal, with any search of magnetic orders. A method with structure_from starts from that ground state, whose runs its time leaves out, and so does one with relaxed_again_from, which then relaxes the crystal by its own method. Runs on elements and free atoms, which many crystals share, are mostly left out too. Machines differ, so like runs' times can differ severalfold. K-points are counted before symmetry."], "measured": [{"quantity": "cohesive energy", "value": 0.81, "conditions": "with the zero-point energy taken out", "source": "quoted by Jana and Śmiga, arXiv:2611.38481, 2026"}], "calculated": {"meta-GGAs": [{"method": "r²SCAN", "program": "our DFT code", "values": {"cohesive energy": 0.68}, "minus_measured": {"cohesive energy": -0.13}, "volume_above_measured_percent": 10.7, "magnetic_order": "none", "vCPU_hours": 0.067, "longest_run": "Our DFT code, r²SCAN relaxation (1 atom, 10×10×10 k-mesh, spin-polarised, 6 steps): 23 s on 4 vCPUs (AMD EPYC)"}, {"method": "r²SCAN", "program": "VASP 6.6.1", "values": {"cohesive energy": 0.68}, "minus_measured": {"cohesive energy": -0.13}, "volume_above_measured_percent": 10.6, "magnetic_order": "none"}, {"method": "r²SCAN+rVV10", "program": "our DFT code", "values": {"cohesive energy": 0.78}, "minus_measured": {"cohesive energy": -0.03}, "volume_above_measured_percent": 4.9, "magnetic_order": "none", "vCPU_hours": 0.12, "longest_run": "Our DFT code, r²SCAN+rVV10 relaxation (1 atom, 13×13×13 k-mesh, spin-polarised, 4 steps): 45 s on 4 vCPUs (Intel Xeon)"}]}}